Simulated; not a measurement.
{"formula": "BaMoO4", "space_group": "I4_1/a", "property": "sound and Debye temperature", "units": {"Debye temperature": "K"}, "notes": ["The starting structure is a measured one from the Crystallography Open Database, with 12 atoms in the primitive cell.", "A method without structure_from relaxed the crystal itself. Its time sums all of its runs on this crystal, with any search of magnetic orders. A method with structure_from starts from that ground state, whose runs its time leaves out, and so does one with relaxed_again_from, which then relaxes the crystal by its own method. Runs on elements and free atoms, which many crystals share, are mostly left out too. Machines differ, so like runs' times can differ severalfold. K-points are counted before symmetry."], "measured": [{"quantity": "Debye temperature", "value": 295, "conditions": "from the low-temperature heat capacity", "source": "Morishita et al., Materials Transactions, 2016"}], "calculated": {"hybrid functionals": [{"method": "B3LYP, from the polycrystal's moduli", "program": "dft", "structure_from": "B3LYP", "calculation": "small strains in a hybrid", "notes": ["The DFT code strained the relaxed crystal in B3LYP. Its stresses are corrected for a coarse k-mesh by runs of r²SCAN."], "values": {"Debye temperature": 293}, "minus_measured": {"Debye temperature": -2}, "vCPU_hours": 2.7, "longest_run": "B3LYP relaxation in a fixed cell for the elastic constants (12 atoms, 16 k-points, 4 steps): 2.5 min on 16 vCPUs (AMD EPYC)"}, {"method": "HSE06+D3, from the polycrystal's moduli", "program": "dft", "structure_from": "HSE06+D3", "calculation": "small strains in HSE06", "notes": ["The DFT code strained the relaxed crystal in HSE06+D3. Its stresses are corrected for a coarse k-mesh by runs of r²SCAN+rVV10."], "values": {"Debye temperature": 307}, "minus_measured": {"Debye temperature": 12}, "vCPU_hours": 6.0, "longest_run": "HSE06+D3 relaxation in a fixed cell for the elastic constants (12 atoms, 16 k-points, 5 steps): 8.0 min on 16 vCPUs (Intel Xeon)"}, {"method": "HSE06, from the polycrystal's moduli", "program": "dft", "structure_from": "HSE06", "calculation": "small strains in HSE06", "notes": ["The DFT code strained the relaxed crystal in HSE06. Its stresses are corrected for a coarse k-mesh by runs of r²SCAN."], "values": {"Debye temperature": 296}, "minus_measured": {"Debye temperature": 1}, "vCPU_hours": 4.5, "longest_run": "HSE06 relaxation in a fixed cell for the elastic constants (12 atoms, 16 k-points, 4 steps): 3.9 min on 16 vCPUs (Intel Xeon)"}, {"method": "HSEsol, from the polycrystal's moduli", "program": "dft", "structure_from": "HSEsol", "calculation": "small strains in a hybrid", "notes": ["The DFT code strained the relaxed crystal in HSEsol. Its stresses are corrected for a coarse k-mesh by runs of r²SCAN."], "values": {"Debye temperature": 304}, "minus_measured": {"Debye temperature": 9}, "vCPU_hours": 2.6, "longest_run": "HSEsol relaxation in a fixed cell for the elastic constants (12 atoms, 16 k-points, 5 steps): 2.5 min on 16 vCPUs (AMD EPYC)"}, {"method": "PBE0, from the polycrystal's moduli", "program": "dft", "structure_from": "PBE0", "calculation": "small strains in a hybrid", "notes": ["The DFT code strained the relaxed crystal in PBE0. Its stresses are corrected for a coarse k-mesh by runs of r²SCAN."], "values": {"Debye temperature": 297}, "minus_measured": {"Debye temperature": 2}, "vCPU_hours": 2.9, "longest_run": "PBE0 relaxation in a fixed cell for the elastic constants (12 atoms, 16 k-points, 4 steps): 2.7 min on 16 vCPUs (AMD EPYC)"}, {"method": "r²SCAN0, from the polycrystal's moduli", "program": "dft", "structure_from": "r²SCAN0", "calculation": "small strains in a hybrid", "notes": ["The DFT code strained the relaxed crystal in r²SCAN0. Its stresses are corrected for a coarse k-mesh by runs of r²SCAN."], "values": {"Debye temperature": 306}, "minus_measured": {"Debye temperature": 11}, "vCPU_hours": 2.7, "longest_run": "r²SCAN0 relaxation in a fixed cell for the elastic constants (12 atoms, 16 k-points, 4 steps): 3.3 min on 16 vCPUs (AMD EPYC)"}, {"method": "r²SCANh, from the polycrystal's moduli", "program": "dft", "structure_from": "r²SCANh", "calculation": "small strains in a hybrid", "notes": ["The DFT code strained the relaxed crystal in r²SCANh. Its stresses are corrected for a coarse k-mesh by runs of r²SCAN."], "values": {"Debye temperature": 301}, "minus_measured": {"Debye temperature": 6}, "vCPU_hours": 2.5, "longest_run": "r²SCANh relaxation in a fixed cell for the elastic constants (12 atoms, 16 k-points, 4 steps): 3.1 min on 16 vCPUs (AMD EPYC)"}]}}